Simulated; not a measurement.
{"formula": "Y2O3", "space_group": "Ia-3", "property": "permittivity and refractive index", "units": {}, "notes": ["An index that is measured with visible or near-infrared light lies above its long-wavelength limit, and the more so the nearer the light is to the gap.", "The starting structure is a measured one from the Crystallography Open Database, with 40 atoms in the primitive cell.", "A method without structure_from relaxed the crystal itself. Its time sums all of its runs on this crystal, with any search of magnetic orders. A method with structure_from starts from that ground state, whose runs its time leaves out, and so does one with relaxed_again_from, which then relaxes the crystal by its own method. Runs on elements and free atoms, which many crystals share, are mostly left out too. Machines differ, so like runs' times can differ severalfold. K-points are counted before symmetry."], "measured": [{"quantity": "refractive index", "value": 1.89, "conditions": "roughly, for light of 1,060 nm, at room temperature, on a polycrystal", "source": "quoted by Kaminskii et al., Laser Physics Letters, 2008"}], "calculated": {"hybrid functionals": [{"method": "r²SCAN with independent particles and HSE06's gap, at 589 nm", "program": "dft", "structure_from": "r²SCAN", "calculation": "an absorption spectrum", "qualified_as": {"refractive index": "not at the measured wavelength"}, "values": {"refractive index": 1.92}, "vCPU_hours": 1.0, "longest_run": "r²SCAN single point with independent-particle optics (40 atoms, 3×3×3 k-mesh, 205 empty bands): 2.2 min on 16 vCPUs (Intel Xeon)", "time_is_shared_with": ["r²SCAN with independent particles and HSE06's gap, at long wavelengths"]}, {"method": "r²SCAN with independent particles and HSE06's gap, at long wavelengths", "program": "dft", "structure_from": "r²SCAN", "calculation": "an absorption spectrum", "qualified_as": {"refractive index": "not at the measured wavelength"}, "values": {"refractive index": 1.89}, "vCPU_hours": 1.0, "longest_run": "r²SCAN single point with independent-particle optics (40 atoms, 3×3×3 k-mesh, 205 empty bands): 2.2 min on 16 vCPUs (Intel Xeon)", "time_is_shared_with": ["r²SCAN with independent particles and HSE06's gap, at 589 nm"]}]}}